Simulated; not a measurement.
{"formula": "ErPO4", "space_group": "I4_1/amd", "property": "cell", "units": {"volume": "Å³ per atom", "a": "Å", "c": "Å"}, "notes": ["The measured volume is a single paper's, mostly at room temperature, and other papers' can differ from it by 1 or 2%.", "A calculated cell leaves out zero-point and thermal expansion, unless its method names them.", "The starting structure is a measured one from the Crystallography Open Database, with 12 atoms in the primitive cell.", "Our PAW files hold the 4f electrons of Er in the core, as those of a trivalent ion, so its 4f moments and levels are left out unless a method treats that shell by name.", "A method without structure_from relaxed the crystal itself. Its time sums all of its runs on this crystal, with any search of magnetic orders. A method with structure_from starts from that ground state, whose runs its time leaves out, and so does one with relaxed_again_from, which then relaxes the crystal by its own method. Runs on elements and free atoms, which many crystals share, are mostly left out too. Machines differ, so like runs' times can differ severalfold. K-points are counted before symmetry."], "measured": [{"quantity": "volume", "value": 11.73, "conditions": "at an unlisted temperature", "source": "Ni et al., American Mineralogist 80, 21, 1995; COD 9001658"}, {"quantity": "a", "value": 6.851, "conditions": "at an unlisted temperature", "source": "Ni et al., American Mineralogist 80, 21, 1995; COD 9001658"}, {"quantity": "c", "value": 5.997, "conditions": "at an unlisted temperature", "source": "Ni et al., American Mineralogist 80, 21, 1995; COD 9001658"}], "calculated": {"the local density approximation": [{"method": "LDA", "program": "our DFT code", "values": {"volume": 11.22, "a": 6.749, "c": 5.909}, "minus_measured": {"volume": -0.51, "a": -0.102, "c": -0.088}, "volume_above_measured_percent": -4.4, "vCPU_hours": 0.044, "longest_run": "Our DFT code, LDA relaxation (12 atoms, 4×4×4 k-mesh, 7 steps): 17 s on 4 vCPUs (Intel Xeon)"}], "GGAs": [{"method": "AM05", "program": "VASP 6.6.1", "values": {"volume": 11.65, "a": 6.852, "c": 5.954}, "minus_measured": {"volume": -0.08, "a": 0.001, "c": -0.043}, "volume_above_measured_percent": -0.7}, {"method": "BLYP", "program": "our DFT code", "values": {"volume": 12.28, "a": 6.969, "c": 6.07}, "minus_measured": {"volume": 0.55, "a": 0.118, "c": 0.073}, "volume_above_measured_percent": 4.7, "vCPU_hours": 0.059, "longest_run": "Our DFT code, BLYP relaxation (12 atoms, 4×4×4 k-mesh, 7 steps): 22 s on 4 vCPUs (Intel Xeon)"}, {"method": "PBE", "program": "our DFT code", "values": {"volume": 11.99, "a": 6.918, "c": 6.013}, "minus_measured": {"volume": 0.26, "a": 0.067, "c": 0.016}, "volume_above_measured_percent": 2.2, "vCPU_hours": 0.048, "longest_run": "Our DFT code, PBE relaxation (12 atoms, 4×4×4 k-mesh, 7 steps): 15 s on 4 vCPUs (Intel Xeon)"}, {"method": "PBEsol", "program": "our DFT code", "values": {"volume": 11.57, "a": 6.83, "c": 5.954}, "minus_measured": {"volume": -0.16, "a": -0.021, "c": -0.043}, "volume_above_measured_percent": -1.3, "vCPU_hours": 0.046, "longest_run": "Our DFT code, PBEsol relaxation (12 atoms, 4×4×4 k-mesh, 6 steps): 19 s on 4 vCPUs (Intel Xeon)"}, {"method": "revPBE", "program": "our DFT code", "values": {"volume": 12.27, "a": 6.984, "c": 6.036}, "minus_measured": {"volume": 0.54, "a": 0.133, "c": 0.039}, "volume_above_measured_percent": 4.6, "vCPU_hours": 0.059, "longest_run": "Our DFT code, revPBE relaxation (12 atoms, 4×4×4 k-mesh, 7 steps): 22 s on 4 vCPUs (Intel Xeon)"}, {"method": "RPBE", "program": "our DFT code", "values": {"volume": 12.37, "a": 7.008, "c": 6.045}, "minus_measured": {"volume": 0.64, "a": 0.157, "c": 0.048}, "volume_above_measured_percent": 5.5, "vCPU_hours": 0.058, "longest_run": "Our DFT code, RPBE relaxation (12 atoms, 4×4×4 k-mesh, 7 steps): 20 s on 4 vCPUs (Intel Xeon)"}], "GGAs with dispersion forces": [{"method": "BEEF-vdW", "program": "VASP 6.6.1", "values": {"volume": 12.07, "a": 6.931, "c": 6.03}, "minus_measured": {"volume": 0.34, "a": 0.08, "c": 0.033}, "volume_above_measured_percent": 2.9}, {"method": "optB86b-vdW", "program": "VASP 6.6.1", "values": {"volume": 11.73, "a": 6.849, "c": 6.001}, "minus_measured": {"volume": 0.0, "a": -0.002, "c": 0.004}, "volume_above_measured_percent": 0.0}, {"method": "optB88-vdW", "program": "VASP 6.6.1", "values": {"volume": 11.81, "a": 6.86, "c": 6.023}, "minus_measured": {"volume": 0.08, "a": 0.009, "c": 0.026}, "volume_above_measured_percent": 0.7}, {"method": "PBE+D3", "program": "our DFT code", "values": {"volume": 11.75, "a": 6.858, "c": 5.997}, "minus_measured": {"volume": 0.02, "a": 0.007, "c": 0.0}, "volume_above_measured_percent": 0.2, "vCPU_hours": 0.041, "longest_run": "Our DFT code, PBE+D3 relaxation (12 atoms, 4×4×4 k-mesh, 6 steps): 12 s on 4 vCPUs (Intel Xeon)"}, {"method": "rev-vdW-DF2", "program": "VASP 6.6.1", "values": {"volume": 11.74, "a": 6.851, "c": 6.004}, "minus_measured": {"volume": 0.01, "a": 0.0, "c": 0.007}, "volume_above_measured_percent": 0.1}, {"method": "revPBE+D3", "program": "our DFT code", "values": {"volume": 11.77, "a": 6.855, "c": 6.01}, "minus_measured": {"volume": 0.04, "a": 0.004, "c": 0.013}, "volume_above_measured_percent": 0.3, "vCPU_hours": 0.047, "longest_run": "Our DFT code, revPBE+D3 relaxation (12 atoms, 4×4×4 k-mesh, 5 steps): 15 s on 4 vCPUs (Intel Xeon)"}, {"method": "rVV10", "program": "VASP 6.6.1", "values": {"volume": 12.01, "a": 6.892, "c": 6.067}, "minus_measured": {"volume": 0.28, "a": 0.041, "c": 0.07}, "volume_above_measured_percent": 2.4}, {"method": "vdW-DF-cx", "program": "VASP 6.6.1", "values": {"volume": 11.65, "a": 6.836, "c": 5.982}, "minus_measured": {"volume": -0.08, "a": -0.015, "c": -0.015}, "volume_above_measured_percent": -0.7}, {"method": "vdW-DF2", "program": "VASP 6.6.1", "values": {"volume": 12.39, "a": 6.965, "c": 6.131}, "minus_measured": {"volume": 0.66, "a": 0.114, "c": 0.134}, "volume_above_measured_percent": 5.7}, {"method": "vdW-DF3-opt2", "program": "VASP 6.6.1", "values": {"volume": 11.69, "a": 6.84, "c": 5.998}, "minus_measured": {"volume": -0.04, "a": -0.011, "c": 0.001}, "volume_above_measured_percent": -0.3}], "meta-GGAs": [{"method": "LAK", "program": "VASP 6.6.1", "values": {"volume": 11.78, "a": 6.861, "c": 6.007}, "minus_measured": {"volume": 0.05, "a": 0.01, "c": 0.01}, "volume_above_measured_percent": 0.5}, {"method": "MS2", "program": "VASP 6.6.1", "values": {"volume": 11.56, "a": 6.828, "c": 5.949}, "minus_measured": {"volume": -0.17, "a": -0.023, "c": -0.048}, "volume_above_measured_percent": -1.5}, {"method": "revTPSS", "program": "VASP 6.6.1", "values": {"volume": 11.76, "a": 6.87, "c": 5.979}, "minus_measured": {"volume": 0.03, "a": 0.019, "c": -0.018}, "volume_above_measured_percent": 0.2}, {"method": "r²SCAN", "program": "our DFT code", "values": {"volume": 11.62, "a": 6.835, "c": 5.971}, "minus_measured": {"volume": -0.11, "a": -0.016, "c": -0.026}, "volume_above_measured_percent": -0.9, "vCPU_hours": 0.047, "longest_run": "Our DFT code, r²SCAN relaxation (12 atoms, 4×4×4 k-mesh, 6 steps): 11 s on 4 vCPUs (Intel Xeon)"}, {"method": "r²SCAN+D3", "program": "our DFT code", "values": {"volume": 11.53, "a": 6.812, "c": 5.962}, "minus_measured": {"volume": -0.2, "a": -0.039, "c": -0.035}, "volume_above_measured_percent": -1.7, "vCPU_hours": 0.05, "longest_run": "Our DFT code, r²SCAN+D3 single point with band energies (12 atoms, 4×4×4 k-mesh, bands at 50 k-points): 12 s on 4 vCPUs (Intel Xeon)"}, {"method": "r²SCAN+D4", "program": "our DFT code", "values": {"volume": 11.54, "a": 6.815, "c": 5.963}, "minus_measured": {"volume": -0.19, "a": -0.036, "c": -0.034}, "volume_above_measured_percent": -1.6, "vCPU_hours": 0.047, "longest_run": "Our DFT code, r²SCAN+D4 single point with band energies (12 atoms, 4×4×4 k-mesh, bands at 50 k-points): 12 s on 4 vCPUs (Intel Xeon)"}, {"method": "r²SCAN+rVV10", "program": "our DFT code", "values": {"volume": 11.51, "a": 6.807, "c": 5.964}, "minus_measured": {"volume": -0.22, "a": -0.044, "c": -0.033}, "volume_above_measured_percent": -1.8, "vCPU_hours": 0.056, "longest_run": "Our DFT code, r²SCAN+rVV10 relaxation (12 atoms, 4×4×4 k-mesh, 5 steps): 14 s on 4 vCPUs (Intel Xeon)"}, {"method": "SCAN", "program": "VASP 6.6.1", "values": {"volume": 11.49, "a": 6.804, "c": 5.956}, "minus_measured": {"volume": -0.24, "a": -0.047, "c": -0.041}, "volume_above_measured_percent": -2.0}], "hybrid functionals": [{"method": "B3LYP", "program": "our DFT code", "values": {"volume": 11.93, "a": 6.898, "c": 6.018}, "minus_measured": {"volume": 0.2, "a": 0.047, "c": 0.021}, "volume_above_measured_percent": 1.7, "vCPU_hours": 0.39, "longest_run": "Our DFT code, B3LYP relaxation (12 atoms, 3×3×3 k-mesh, 6 steps): 54 s on 16 vCPUs (Intel Xeon)"}, {"method": "HSE06", "program": "our DFT code", "values": {"volume": 11.67, "a": 6.855, "c": 5.962}, "minus_measured": {"volume": -0.06, "a": 0.004, "c": -0.035}, "volume_above_measured_percent": -0.5, "vCPU_hours": 0.31, "longest_run": "Our DFT code, HSE06 relaxation (12 atoms, 3×3×3 k-mesh, 5 steps): 45 s on 16 vCPUs (Intel Xeon)"}, {"method": "HSE06+D3", "program": "our DFT code", "values": {"volume": 11.43, "a": 6.794, "c": 5.943}, "minus_measured": {"volume": -0.3, "a": -0.057, "c": -0.054}, "volume_above_measured_percent": -2.6, "vCPU_hours": 0.25, "longest_run": "Our DFT code, HSE06+D3 relaxation (12 atoms, 3×3×3 k-mesh, 5 steps): 30 s on 16 vCPUs (AMD EPYC)"}, {"method": "HSEsol", "program": "our DFT code", "values": {"volume": 11.38, "a": 6.791, "c": 5.925}, "minus_measured": {"volume": -0.35, "a": -0.06, "c": -0.072}, "volume_above_measured_percent": -2.9, "vCPU_hours": 0.32, "longest_run": "Our DFT code, HSEsol relaxation (12 atoms, 3×3×3 k-mesh, 5 steps): 43 s on 16 vCPUs (Intel Xeon)"}, {"method": "PBE0", "program": "our DFT code", "values": {"volume": 11.67, "a": 6.852, "c": 5.963}, "minus_measured": {"volume": -0.06, "a": 0.001, "c": -0.034}, "volume_above_measured_percent": -0.5, "vCPU_hours": 0.48, "longest_run": "Our DFT code, PBE0 relaxation (12 atoms, 3×3×3 k-mesh, 5 steps): 81 s on 16 vCPUs (Intel Xeon)"}, {"method": "r²SCAN0", "program": "our DFT code", "values": {"volume": 11.47, "a": 6.804, "c": 5.945}, "minus_measured": {"volume": -0.26, "a": -0.047, "c": -0.052}, "volume_above_measured_percent": -2.2, "vCPU_hours": 0.33, "longest_run": "Our DFT code, r²SCAN0 relaxation (12 atoms, 3×3×3 k-mesh, 6 steps): 49 s on 16 vCPUs (AMD EPYC)"}, {"method": "r²SCANh", "program": "our DFT code", "values": {"volume": 11.55, "a": 6.82, "c": 5.961}, "minus_measured": {"volume": -0.18, "a": -0.031, "c": -0.036}, "volume_above_measured_percent": -1.5, "vCPU_hours": 0.29, "longest_run": "Our DFT code, r²SCANh relaxation (12 atoms, 3×3×3 k-mesh, 4 steps): 33 s on 16 vCPUs (Intel Xeon)"}]}, "without_a_value": [{"methods": ["r²SCAN-L in VASP"], "why": "Our set-up doesn't run it."}, {"methods": ["OFR2 in VASP"], "why": "Our set-up doesn't run it."}]}